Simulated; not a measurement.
{"formula": "Si", "space_group": "Fd-3m", "property": "thermal conductivity of the lattice", "units": {"thermal conductivity of the lattice": "W/(m K)"}, "notes": ["Defects scatter too, so a real sample's value tends to lie below a perfect crystal's.", "The starting structure is a measured one from the Crystallography Open Database, with 2 atoms in the primitive cell.", "A method without structure_from relaxed the crystal itself. Its time sums all of its runs on this crystal, with any search of magnetic orders. A method with structure_from starts from that ground state, whose runs its time leaves out, and so does one with relaxed_again_from, which then relaxes the crystal by its own method. Runs on elements and free atoms, which many crystals share, are mostly left out too. Machines differ, so like runs' times can differ severalfold. K-points are counted before symmetry."], "measured": [{"quantity": "thermal conductivity of the lattice", "value": 144, "conditions": "roughly, at room temperature", "source": "quoted by Ci et al., Physical Review Letters, 2022"}], "calculated": {"other methods": [{"method": "Slack's formula on r²SCAN's elastic constants, at 300 K", "program": "dft", "structure_from": "r²SCAN", "calculation": "Christoffel's equation for sound", "notes": ["This is Slack's formula, with a Grüneisen parameter that is only guessed from Poisson's ratio. No scattering of phonons was calculated, and it is often over twofold off."], "values": {"thermal conductivity of the lattice": 82.5}, "minus_measured": {"thermal conductivity of the lattice": -61.5}, "vCPU_hours": 0.013, "longest_run": "r²SCAN relaxation in a fixed cell for the elastic constants (2 atoms, 11×11×11 k-mesh, 3 steps): 6 s on 4 vCPUs (Intel Xeon)"}]}}